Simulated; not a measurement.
{"formula": "MgNi3C", "space_group": "Pm-3m", "property": "Sommerfeld coefficient", "units": {"Sommerfeld coefficient": "mJ/(mol K²)"}, "notes": ["A measured coefficient includes the enhancement of the electrons' mass by phonons and by spin fluctuations.", "A value from a ground state's bands leaves out spin–orbit coupling.", "The starting structure is a calculated one from the Materials Project, with 5 atoms in the primitive cell.", "Each ground state has the lowest of a few collinear magnetic orders, which needn't be the real crystal's.", "A method without structure_from relaxed the crystal itself. Its time sums all of its runs on this crystal, with any search of magnetic orders. A method with structure_from starts from that ground state, whose runs its time leaves out, and so does one with relaxed_again_from, which then relaxes the crystal by its own method. Runs on elements and free atoms, which many crystals share, are mostly left out too. Machines differ, so like runs' times can differ severalfold. K-points are counted before symmetry."], "measured": [{"quantity": "Sommerfeld coefficient", "value": 31.4, "conditions": "below 30 K, from the normal-state heat capacity, on a polycrystal", "source": "Wälte et al., arXiv:cond-mat/0402421, 2004"}], "calculated": {"the local density approximation": [{"method": "LDA's bands alone, averaged over about 0.1 eV", "program": "our DFT code", "values": {"Sommerfeld coefficient": 12.3}, "minus_measured": {"Sommerfeld coefficient": -19.1}, "magnetic_order": "none", "vCPU_hours": 0.1, "longest_run": "Our DFT code, LDA single point (10 atoms, 432 k-points, spin-polarised, light settings): 14 s on 4 vCPUs (AMD EPYC)"}], "GGAs": [{"method": "AM05's bands alone, averaged over about 0.1 eV", "program": "VASP 6.6.1", "values": {"Sommerfeld coefficient": 12.6}, "minus_measured": {"Sommerfeld coefficient": -18.8}, "magnetic_order": "none"}, {"method": "BLYP's bands alone, averaged over about 0.1 eV", "program": "our DFT code", "values": {"Sommerfeld coefficient": 12.5}, "minus_measured": {"Sommerfeld coefficient": -18.9}, "magnetic_order": "none", "vCPU_hours": 0.097, "longest_run": "Our DFT code, BLYP single point (10 atoms, 432 k-points, spin-polarised, light settings): 12 s on 4 vCPUs (AMD EPYC)"}, {"method": "PBE's bands alone, averaged over about 0.1 eV", "program": "our DFT code", "values": {"Sommerfeld coefficient": 12.9}, "minus_measured": {"Sommerfeld coefficient": -18.5}, "magnetic_order": "none", "vCPU_hours": 0.11, "longest_run": "Our DFT code, PBE single point (10 atoms, 7×7×7 k-mesh, spin-polarised, light settings): 15 s on 4 vCPUs (Intel Xeon)"}, {"method": "PBEsol's bands alone, averaged over about 0.1 eV", "program": "our DFT code", "values": {"Sommerfeld coefficient": 12.6}, "minus_measured": {"Sommerfeld coefficient": -18.8}, "magnetic_order": "none", "vCPU_hours": 0.11, "longest_run": "Our DFT code, PBEsol single point (10 atoms, 7×7×7 k-mesh, spin-polarised, light settings): 15 s on 4 vCPUs (Intel Xeon)"}, {"method": "revPBE's bands alone, averaged over about 0.1 eV", "program": "our DFT code", "values": {"Sommerfeld coefficient": 13.0}, "minus_measured": {"Sommerfeld coefficient": -18.4}, "magnetic_order": "none", "vCPU_hours": 0.11, "longest_run": "Our DFT code, revPBE single point (10 atoms, 432 k-points, spin-polarised, light settings): 23 s on 4 vCPUs (Intel Xeon)"}, {"method": "RPBE's bands alone, averaged over about 0.1 eV", "program": "our DFT code", "values": {"Sommerfeld coefficient": 13.1}, "minus_measured": {"Sommerfeld coefficient": -18.3}, "magnetic_order": "none", "vCPU_hours": 0.089, "longest_run": "Our DFT code, RPBE single point (10 atoms, 432 k-points, spin-polarised, light settings): 12 s on 4 vCPUs (AMD EPYC)"}], "GGAs with dispersion forces": [{"method": "BEEF-vdW's bands alone, averaged over about 0.1 eV", "program": "VASP 6.6.1", "values": {"Sommerfeld coefficient": 12.4}, "minus_measured": {"Sommerfeld coefficient": -19.0}, "magnetic_order": "none"}, {"method": "optB86b-vdW's bands alone, averaged over about 0.1 eV", "program": "VASP 6.6.1", "values": {"Sommerfeld coefficient": 12.4}, "minus_measured": {"Sommerfeld coefficient": -19.0}, "magnetic_order": "none"}, {"method": "optB88-vdW's bands alone, averaged over about 0.1 eV", "program": "VASP 6.6.1", "values": {"Sommerfeld coefficient": 12.2}, "minus_measured": {"Sommerfeld coefficient": -19.2}, "magnetic_order": "none"}, {"method": "PBE+D3's bands alone, averaged over about 0.1 eV", "program": "our DFT code", "values": {"Sommerfeld coefficient": 12.7}, "minus_measured": {"Sommerfeld coefficient": -18.7}, "magnetic_order": "none", "vCPU_hours": 0.1, "longest_run": "Our DFT code, PBE+D3 single point (10 atoms, 7×7×7 k-mesh, spin-polarised, light settings): 13 s on 4 vCPUs (Intel Xeon)"}, {"method": "rev-vdW-DF2's bands alone, averaged over about 0.1 eV", "program": "VASP 6.6.1", "values": {"Sommerfeld coefficient": 12.4}, "minus_measured": {"Sommerfeld coefficient": -19.0}, "magnetic_order": "none"}, {"method": "revPBE+D3's bands alone, averaged over about 0.1 eV", "program": "our DFT code", "values": {"Sommerfeld coefficient": 12.7}, "minus_measured": {"Sommerfeld coefficient": -18.7}, "magnetic_order": "none", "vCPU_hours": 0.1, "longest_run": "Our DFT code, revPBE+D3 single point (10 atoms, 432 k-points, spin-polarised, light settings): 14 s on 4 vCPUs (AMD EPYC)"}, {"method": "rVV10's bands alone, averaged over about 0.1 eV", "program": "VASP 6.6.1", "values": {"Sommerfeld coefficient": 12.8}, "minus_measured": {"Sommerfeld coefficient": -18.6}, "magnetic_order": "none"}, {"method": "vdW-DF-cx's bands alone, averaged over about 0.1 eV", "program": "VASP 6.6.1", "values": {"Sommerfeld coefficient": 12.4}, "minus_measured": {"Sommerfeld coefficient": -19.0}, "magnetic_order": "none"}, {"method": "vdW-DF2's bands alone, averaged over about 0.1 eV", "program": "VASP 6.6.1", "values": {"Sommerfeld coefficient": 12.2}, "minus_measured": {"Sommerfeld coefficient": -19.2}, "magnetic_order": "none"}, {"method": "vdW-DF3-opt2's bands alone, averaged over about 0.1 eV", "program": "VASP 6.6.1", "values": {"Sommerfeld coefficient": 12.3}, "minus_measured": {"Sommerfeld coefficient": -19.1}, "magnetic_order": "none"}], "meta-GGAs": [{"method": "LAK's bands alone, averaged over about 0.1 eV", "program": "VASP 6.6.1", "qualified_as": {"Sommerfeld coefficient": "in its own ferrimagnetic order"}, "values": {"Sommerfeld coefficient": 7.19}, "minus_measured": {"Sommerfeld coefficient": -24.21}, "magnetic_order": "ferrimagnetic", "notes_on_the_results": {"notes": ["Its ground state is ferrimagnetic by opposed spins, unequal in size or number, on sites that are all alike in the starting structure."]}}, {"method": "MS2's bands alone, averaged over about 0.1 eV", "program": "VASP 6.6.1", "qualified_as": {"Sommerfeld coefficient": "in its own ferrimagnetic order"}, "values": {"Sommerfeld coefficient": 7.22}, "minus_measured": {"Sommerfeld coefficient": -24.18}, "magnetic_order": "ferrimagnetic, undecided"}, {"method": "revTPSS's bands alone, averaged over about 0.1 eV", "program": "VASP 6.6.1", "values": {"Sommerfeld coefficient": 12.7}, "minus_measured": {"Sommerfeld coefficient": -18.7}, "magnetic_order": "none"}, {"method": "r²SCAN's bands alone, averaged over about 0.1 eV", "program": "our DFT code", "qualified_as": {"Sommerfeld coefficient": "in its own ferromagnetic order"}, "values": {"Sommerfeld coefficient": 11.3}, "minus_measured": {"Sommerfeld coefficient": -20.1}, "magnetic_order": "ferromagnetic, undecided", "vCPU_hours": 0.2, "longest_run": "Our DFT code, r²SCAN single point (10 atoms, 432 k-points, spin-polarised, light settings): 38 s on 4 vCPUs (Intel Xeon)"}, {"method": "r²SCAN's bands alone, averaged over about 0.1 eV", "program": "VASP 6.6.1", "qualified_as": {"Sommerfeld coefficient": "in its own ferromagnetic order"}, "values": {"Sommerfeld coefficient": 11.3}, "minus_measured": {"Sommerfeld coefficient": -20.1}, "magnetic_order": "ferromagnetic, undecided"}, {"method": "r²SCAN+D3's bands alone, averaged over about 0.1 eV", "program": "our DFT code", "qualified_as": {"Sommerfeld coefficient": "in its own ferromagnetic order"}, "values": {"Sommerfeld coefficient": 11.2}, "minus_measured": {"Sommerfeld coefficient": -20.2}, "magnetic_order": "ferromagnetic, undecided", "vCPU_hours": 0.14, "longest_run": "Our DFT code, r²SCAN+D3 single point (10 atoms, 432 k-points, spin-polarised, light settings): 21 s on 4 vCPUs (AMD EPYC)"}, {"method": "r²SCAN+D4's bands alone, averaged over about 0.1 eV", "program": "our DFT code", "qualified_as": {"Sommerfeld coefficient": "in its own ferromagnetic order"}, "values": {"Sommerfeld coefficient": 11.3}, "minus_measured": {"Sommerfeld coefficient": -20.1}, "magnetic_order": "ferromagnetic, undecided", "vCPU_hours": 0.19, "longest_run": "Our DFT code, r²SCAN+D4 single point (10 atoms, 432 k-points, spin-polarised, light settings): 47 s on 4 vCPUs (Intel Xeon)"}, {"method": "r²SCAN+rVV10's bands alone, averaged over about 0.1 eV", "program": "our DFT code", "qualified_as": {"Sommerfeld coefficient": "in its own ferromagnetic order"}, "values": {"Sommerfeld coefficient": 11.3}, "minus_measured": {"Sommerfeld coefficient": -20.1}, "magnetic_order": "ferromagnetic, undecided", "vCPU_hours": 0.14, "longest_run": "Our DFT code, r²SCAN+rVV10 single point (10 atoms, 432 k-points, spin-polarised, light settings): 15 s on 4 vCPUs (AMD EPYC)"}]}, "without_a_value": [{"methods": ["PBE+U in our DFT code"], "why": "Our set-up doesn't run it: PBE+U's Hubbard U and elements' energies were fitted to oxides, and don't hold in an alloy."}, {"methods": ["SCAN in VASP"], "why": "Our set-up doesn't run it."}]}